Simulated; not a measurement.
{"formula": "LiMgVO4", "space_group": "Cmcm", "property": "cell", "units": {"volume": "Å³ per atom", "a": "Å", "b": "Å", "c": "Å"}, "notes": ["The measured volume is a single paper's, mostly at room temperature, and other papers' can differ from it by 1 or 2%.", "A calculated cell leaves out zero-point and thermal expansion, unless its method names them.", "The starting structure is a measured one from the Crystallography Open Database, with 14 atoms in the primitive cell.", "The ground states with a U are in PBE+U (U = 2.4 eV on V).", "A method without structure_from relaxed the crystal itself. Its time sums all of its runs on this crystal, with any search of magnetic orders. A method with structure_from starts from that ground state, whose runs its time leaves out, and so does one with relaxed_again_from, which then relaxes the crystal by its own method. Runs on elements and free atoms, which many crystals share, are mostly left out too. Machines differ, so like runs' times can differ severalfold. K-points are counted before symmetry."], "measured": [{"quantity": "volume", "value": 10.8, "conditions": "at 293 K", "source": "European Journal of Solid State and Inorganic Chemistry 25, 609, 1988; COD 4030193"}, {"quantity": "a", "value": 5.628, "conditions": "at 293 K", "source": "European Journal of Solid State and Inorganic Chemistry 25, 609, 1988; COD 4030193"}, {"quantity": "b", "value": 8.612, "conditions": "at 293 K", "source": "European Journal of Solid State and Inorganic Chemistry 25, 609, 1988; COD 4030193"}, {"quantity": "c", "value": 6.238, "conditions": "at 293 K", "source": "European Journal of Solid State and Inorganic Chemistry 25, 609, 1988; COD 4030193"}], "calculated": {"the local density approximation": [{"method": "LDA", "program": "dft", "values": {"volume": 10.26, "a": 5.542, "b": 8.459, "c": 6.126}, "minus_measured": {"volume": -0.54, "a": -0.086, "b": -0.153, "c": -0.112}, "volume_above_measured_percent": -5.0, "vCPU_hours": 0.034, "longest_run": "LDA single point (14 atoms, 288 k-points): 9 s on 4 vCPUs (AMD EPYC)"}], "GGAs": [{"method": "BLYP", "program": "dft", "values": {"volume": 11.29, "a": 5.74, "b": 8.721, "c": 6.317}, "minus_measured": {"volume": 0.49, "a": 0.112, "b": 0.109, "c": 0.079}, "volume_above_measured_percent": 4.6, "vCPU_hours": 0.041, "longest_run": "BLYP relaxation (14 atoms, 60 k-points, 7 steps): 9 s on 4 vCPUs (AMD EPYC)"}, {"method": "PBE", "program": "dft", "values": {"volume": 11.07, "a": 5.691, "b": 8.663, "c": 6.285}, "minus_measured": {"volume": 0.27, "a": 0.063, "b": 0.051, "c": 0.047}, "volume_above_measured_percent": 2.5, "vCPU_hours": 0.033, "longest_run": "PBE relaxation (14 atoms, 60 k-points, 6 steps): 7 s on 4 vCPUs (AMD EPYC)"}, {"method": "PBEsol", "program": "dft", "values": {"volume": 10.71, "a": 5.616, "b": 8.573, "c": 6.226}, "minus_measured": {"volume": -0.09, "a": -0.012, "b": -0.039, "c": -0.012}, "volume_above_measured_percent": -0.8, "vCPU_hours": 0.036, "longest_run": "PBEsol single point (14 atoms, 288 k-points): 9 s on 4 vCPUs (AMD EPYC)"}, {"method": "revPBE", "program": "dft", "values": {"volume": 11.41, "a": 5.747, "b": 8.744, "c": 6.358}, "minus_measured": {"volume": 0.61, "a": 0.119, "b": 0.132, "c": 0.12}, "volume_above_measured_percent": 5.7, "vCPU_hours": 0.041, "longest_run": "revPBE single point (14 atoms, 240 k-points): 11 s on 4 vCPUs (AMD EPYC)"}, {"method": "RPBE", "program": "dft", "values": {"volume": 11.5, "a": 5.765, "b": 8.765, "c": 6.371}, "minus_measured": {"volume": 0.7, "a": 0.137, "b": 0.153, "c": 0.133}, "volume_above_measured_percent": 6.5, "vCPU_hours": 0.041, "longest_run": "RPBE single point (14 atoms, 240 k-points): 10 s on 4 vCPUs (AMD EPYC)"}], "GGAs with dispersion forces": [{"method": "PBE+D3", "program": "dft", "values": {"volume": 10.73, "a": 5.63, "b": 8.582, "c": 6.216}, "minus_measured": {"volume": -0.07, "a": 0.002, "b": -0.03, "c": -0.022}, "volume_above_measured_percent": -0.7, "vCPU_hours": 0.033, "longest_run": "PBE+D3 relaxation (14 atoms, 60 k-points, 6 steps): 7 s on 4 vCPUs (AMD EPYC)"}, {"method": "revPBE+D3", "program": "dft", "values": {"volume": 10.71, "a": 5.626, "b": 8.578, "c": 6.215}, "minus_measured": {"volume": -0.09, "a": -0.002, "b": -0.034, "c": -0.023}, "volume_above_measured_percent": -0.8, "vCPU_hours": 0.041, "longest_run": "revPBE+D3 single point (14 atoms, 288 k-points): 9 s on 4 vCPUs (AMD EPYC)"}], "meta-GGAs": [{"method": "r²SCAN", "program": "dft", "values": {"volume": 10.7, "a": 5.624, "b": 8.571, "c": 6.216}, "minus_measured": {"volume": -0.1, "a": -0.004, "b": -0.041, "c": -0.022}, "volume_above_measured_percent": -0.9, "vCPU_hours": 0.051, "longest_run": "r²SCAN single point (14 atoms, 288 k-points): 11 s on 4 vCPUs (AMD EPYC)"}, {"method": "r²SCAN+D3", "program": "dft", "values": {"volume": 10.55, "a": 5.597, "b": 8.533, "c": 6.183}, "minus_measured": {"volume": -0.25, "a": -0.031, "b": -0.079, "c": -0.055}, "volume_above_measured_percent": -2.3, "vCPU_hours": 0.039, "longest_run": "r²SCAN+D3 relaxation (14 atoms, 60 k-points, 7 steps): 9 s on 4 vCPUs (AMD EPYC)"}, {"method": "r²SCAN+D4", "program": "dft", "values": {"volume": 10.6, "a": 5.608, "b": 8.546, "c": 6.195}, "minus_measured": {"volume": -0.2, "a": -0.02, "b": -0.066, "c": -0.043}, "volume_above_measured_percent": -1.8, "vCPU_hours": 0.043, "longest_run": "r²SCAN+D4 relaxation (14 atoms, 60 k-points, 7 steps): 10 s on 4 vCPUs (AMD EPYC)"}, {"method": "r²SCAN+rVV10", "program": "dft", "values": {"volume": 10.59, "a": 5.604, "b": 8.544, "c": 6.194}, "minus_measured": {"volume": -0.21, "a": -0.024, "b": -0.068, "c": -0.044}, "volume_above_measured_percent": -1.9, "vCPU_hours": 0.067, "longest_run": "r²SCAN+rVV10 relaxation (14 atoms, 60 k-points, 7 steps): 21 s on 4 vCPUs (Intel Xeon Platinum 8488C)"}], "functionals with a Hubbard U": [{"method": "PBE+U", "program": "dft", "values": {"volume": 11.08, "a": 5.694, "b": 8.669, "c": 6.284}, "minus_measured": {"volume": 0.28, "a": 0.066, "b": 0.057, "c": 0.046}, "volume_above_measured_percent": 2.6, "vCPU_hours": 0.047, "longest_run": "PBE+U relaxation (14 atoms, 60 k-points, 7 steps): 10 s on 4 vCPUs (AMD EPYC)"}], "hybrid functionals": [{"method": "B3LYP", "program": "dft", "values": {"volume": 10.91, "a": 5.673, "b": 8.624, "c": 6.242}, "minus_measured": {"volume": 0.11, "a": 0.045, "b": 0.012, "c": 0.004}, "volume_above_measured_percent": 1.0, "vCPU_hours": 0.19, "longest_run": "B3LYP relaxation (14 atoms, 3×3×3 k-mesh, 6 steps): 20 s on 16 vCPUs (AMD EPYC)"}, {"method": "HSE06", "program": "dft", "values": {"volume": 10.7, "a": 5.63, "b": 8.567, "c": 6.213}, "minus_measured": {"volume": -0.1, "a": 0.002, "b": -0.045, "c": -0.025}, "volume_above_measured_percent": -0.9, "vCPU_hours": 0.21, "longest_run": "HSE06 relaxation (14 atoms, 3×3×3 k-mesh, 5 steps): 21 s on 16 vCPUs (Intel Xeon)"}, {"method": "HSE06+D3", "program": "dft", "values": {"volume": 10.35, "a": 5.566, "b": 8.479, "c": 6.139}, "minus_measured": {"volume": -0.45, "a": -0.062, "b": -0.133, "c": -0.099}, "volume_above_measured_percent": -4.2, "vCPU_hours": 0.21, "longest_run": "r²SCAN+rVV10 relaxation (14 atoms, 60 k-points, 7 steps): 21 s on 4 vCPUs (Intel Xeon Platinum 8488C)"}, {"method": "HSEsol", "program": "dft", "values": {"volume": 10.46, "a": 5.578, "b": 8.504, "c": 6.173}, "minus_measured": {"volume": -0.34, "a": -0.05, "b": -0.108, "c": -0.065}, "volume_above_measured_percent": -3.2, "vCPU_hours": 0.29, "longest_run": "HSEsol relaxation (14 atoms, 3×3×3 k-mesh, 5 steps): 37 s on 16 vCPUs (AMD EPYC)"}, {"method": "PBE0", "program": "dft", "values": {"volume": 10.7, "a": 5.628, "b": 8.566, "c": 6.213}, "minus_measured": {"volume": -0.1, "a": 0.0, "b": -0.046, "c": -0.025}, "volume_above_measured_percent": -0.9, "vCPU_hours": 0.18, "longest_run": "PBE0 relaxation (14 atoms, 3×3×3 k-mesh, 5 steps): 18 s on 16 vCPUs (AMD EPYC)"}, {"method": "r²SCAN0", "program": "dft", "values": {"volume": 10.49, "a": 5.591, "b": 8.512, "c": 6.174}, "minus_measured": {"volume": -0.31, "a": -0.037, "b": -0.1, "c": -0.064}, "volume_above_measured_percent": -2.8, "vCPU_hours": 0.22, "longest_run": "r²SCAN0 relaxation (14 atoms, 3×3×3 k-mesh, 7 steps): 24 s on 16 vCPUs (AMD EPYC)"}, {"method": "r²SCANh", "program": "dft", "values": {"volume": 10.61, "a": 5.61, "b": 8.546, "c": 6.199}, "minus_measured": {"volume": -0.19, "a": -0.018, "b": -0.066, "c": -0.039}, "volume_above_measured_percent": -1.7, "vCPU_hours": 0.19, "longest_run": "r²SCANh relaxation (14 atoms, 3×3×3 k-mesh, 6 steps): 20 s on 16 vCPUs (AMD EPYC)"}]}}